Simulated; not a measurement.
{"formula": "KTaO3", "space_group": "Pm-3m", "property": "formation and cohesive energy", "units": {"formation energy": "eV per atom", "cohesive energy": "eV per atom"}, "notes": ["A measured enthalpy of formation is usually for about 298 K, and from the elements in their standard states. It includes zero-point motion and the heat that the compound and its elements take up from 0 K, which a calculated formation energy leaves out.", "The measured volume is a single paper's, mostly at room temperature, and other papers' can differ from it by 1 or 2%.", "The starting structure is a measured one from the Crystallography Open Database, with 5 atoms in the primitive cell.", "A method without structure_from relaxed the crystal itself. Its time sums all of its runs on this crystal, with any search of magnetic orders. A method with structure_from starts from that ground state, whose runs its time leaves out, and so does one with relaxed_again_from, which then relaxes the crystal by its own method. Runs on elements and free atoms, which many crystals share, are mostly left out too. Machines differ, so like runs' times can differ severalfold. K-points are counted before symmetry."], "measured": [{"quantity": "enthalpy of formation", "value": -2.919, "conditions": "taken here to be of the form with space group Pm-3m", "source": "quoted by Sahu et al., Journal of Materials Chemistry C, 2015"}, {"quantity": "cohesive energy", "value": 6.28, "conditions": "as an enthalpy, which we made from the first enthalpy of formation above and the elements' measured enthalpies of atomisation at 298 K", "source": "for the elements, Cox et al., CODATA Key Values for Thermodynamics, 1989; McBride et al., NASA Glenn Coefficients for Calculating Thermodynamic Properties of Individual Species, 2002", "remark": "Vibrations, and the free atoms' spin–orbit coupling, usually put such a value below the cohesive energy that is calculated without them, most of all with light or with heavy elements."}], "calculated": {"the local density approximation": [{"method": "LDA", "program": "our DFT code", "notes": ["Its PAW files were made for PBE, and in tests two programs' LDA formation energies typically differed by 0.01 eV per atom, and by 0.02 in oxides."], "values": {"formation energy": -3.02}, "minus_measured": {"formation energy": -0.101}, "volume_above_measured_percent": -2.7, "vCPU_hours": 0.019, "longest_run": "Our DFT code, LDA single point (5 atoms, 128 k-points, spin-polarised): 4 s on 4 vCPUs (Intel Xeon)"}], "GGAs": [{"method": "BLYP", "program": "our DFT code", "values": {"formation energy": -2.799}, "minus_measured": {"formation energy": 0.12}, "volume_above_measured_percent": 5.3, "vCPU_hours": 0.014, "longest_run": "Our DFT code, BLYP relaxation (5 atoms, 128 k-points, 5 steps): 5 s on 4 vCPUs (AMD EPYC)"}, {"method": "PBE", "program": "VASP 6.6.1", "values": {"formation energy": -2.657}, "minus_measured": {"formation energy": 0.262}, "volume_above_measured_percent": 2.8}, {"method": "PBE", "program": "our DFT code", "values": {"formation energy": -2.657}, "minus_measured": {"formation energy": 0.262}, "volume_above_measured_percent": 2.8, "vCPU_hours": 0.0089, "longest_run": "Our DFT code, PBE relaxation (5 atoms, 128 k-points, 5 steps): 3 s on 4 vCPUs (Intel Xeon)"}, {"method": "PBEsol", "program": "our DFT code", "values": {"formation energy": -2.738}, "minus_measured": {"formation energy": 0.181}, "volume_above_measured_percent": -0.2, "vCPU_hours": 0.023, "longest_run": "Our DFT code, PBEsol single point (5 atoms, 128 k-points, spin-polarised): 11 s on 4 vCPUs (Intel Xeon)"}, {"method": "PBEsol", "program": "VASP 6.6.1", "values": {"formation energy": -2.743}, "minus_measured": {"formation energy": 0.176}, "volume_above_measured_percent": -0.1}, {"method": "revPBE", "program": "our DFT code", "values": {"formation energy": -2.489}, "minus_measured": {"formation energy": 0.43}, "volume_above_measured_percent": 4.5, "vCPU_hours": 0.011, "longest_run": "Our DFT code, revPBE relaxation (5 atoms, 128 k-points, 5 steps): 4 s on 4 vCPUs (Intel Xeon)"}, {"method": "RPBE", "program": "our DFT code", "values": {"formation energy": -2.474}, "minus_measured": {"formation energy": 0.445}, "volume_above_measured_percent": 5.1, "vCPU_hours": 0.01, "longest_run": "Our DFT code, RPBE relaxation (5 atoms, 128 k-points, 5 steps): 5 s on 4 vCPUs (AMD EPYC)"}], "GGAs with dispersion forces": [{"method": "BEEF-vdW", "program": "VASP 6.6.1", "values": {"formation energy": -2.68}, "minus_measured": {"formation energy": 0.239}, "volume_above_measured_percent": 3.5}, {"method": "optB86b-vdW", "program": "VASP 6.6.1", "values": {"formation energy": -2.87}, "minus_measured": {"formation energy": 0.049}, "volume_above_measured_percent": 1.1}, {"method": "optB88-vdW", "program": "VASP 6.6.1", "values": {"formation energy": -2.966}, "minus_measured": {"formation energy": -0.047}, "volume_above_measured_percent": 1.8}, {"method": "PBE+D3", "program": "our DFT code", "values": {"formation energy": -2.73}, "minus_measured": {"formation energy": 0.189}, "volume_above_measured_percent": 1.2, "vCPU_hours": 0.026, "longest_run": "Our DFT code, PBE+D3 relaxation (5 atoms, 128 k-points, 4 steps): 8 s on 4 vCPUs (Intel Xeon)"}, {"method": "rev-vdW-DF2", "program": "VASP 6.6.1", "values": {"formation energy": -2.85}, "minus_measured": {"formation energy": 0.069}, "volume_above_measured_percent": 1.2}, {"method": "revPBE+D3", "program": "our DFT code", "values": {"formation energy": -2.636}, "minus_measured": {"formation energy": 0.283}, "volume_above_measured_percent": 1.5, "vCPU_hours": 0.016, "longest_run": "Our DFT code, revPBE+D3 relaxation (5 atoms, 128 k-points, 4 steps): 4 s on 4 vCPUs (AMD EPYC)"}, {"method": "rVV10", "program": "VASP 6.6.1", "values": {"formation energy": -2.895}, "minus_measured": {"formation energy": 0.024}, "volume_above_measured_percent": 3.7}, {"method": "vdW-DF-cx", "program": "VASP 6.6.1", "values": {"formation energy": -2.797}, "minus_measured": {"formation energy": 0.122}, "volume_above_measured_percent": 0.4}, {"method": "vdW-DF2", "program": "VASP 6.6.1", "values": {"formation energy": -3.029}, "minus_measured": {"formation energy": -0.11}, "volume_above_measured_percent": 6.6}, {"method": "vdW-DF3-opt2", "program": "VASP 6.6.1", "values": {"formation energy": -2.888}, "minus_measured": {"formation energy": 0.031}, "volume_above_measured_percent": 0.9}], "meta-GGAs": [{"method": "LAK", "program": "VASP 6.6.1", "values": {"formation energy": -3.011}, "minus_measured": {"formation energy": -0.092}, "volume_above_measured_percent": 1.4}, {"method": "MS2", "program": "VASP 6.6.1", "values": {"formation energy": -2.715}, "minus_measured": {"formation energy": 0.204}, "volume_above_measured_percent": -0.1}, {"method": "revTPSS", "program": "VASP 6.6.1", "notes": ["In our tests this functional took one or more elements, which it isn't run on, to energies that seem too low by over 0.1 eV per atom. A compound could do the same."], "values": {"formation energy": -2.66}, "minus_measured": {"formation energy": 0.259}, "volume_above_measured_percent": 1.2}, {"method": "r²SCAN", "program": "our DFT code", "values": {"formation energy": -2.928, "cohesive energy": 6.39}, "minus_measured": {"formation energy": -0.009, "cohesive energy": 0.11}, "volume_above_measured_percent": 0.2, "vCPU_hours": 0.014, "longest_run": "Our DFT code, r²SCAN single point (5 atoms, 128 k-points, spin-polarised): 3 s on 4 vCPUs (Intel Xeon)"}, {"method": "r²SCAN", "program": "VASP 6.6.1", "values": {"formation energy": -2.937, "cohesive energy": 6.37}, "minus_measured": {"formation energy": -0.018, "cohesive energy": 0.09}, "volume_above_measured_percent": 0.2}, {"method": "r²SCAN", "program": "ABINIT 10.8.3", "notes": ["With this program's PAW files, the formation energies of some oxides, nitrides and fluorides lay 0.04 to 0.07 eV per atom from another program's in tests."], "values": {"formation energy": -2.922}, "minus_measured": {"formation energy": -0.003}, "volume_above_measured_percent": 0.2}, {"method": "r²SCAN+D3", "program": "our DFT code", "values": {"formation energy": -2.968}, "minus_measured": {"formation energy": -0.049}, "volume_above_measured_percent": -0.5, "vCPU_hours": 0.019, "longest_run": "Our DFT code, r²SCAN+D3 single point with band energies (5 atoms, 128 k-points, bands at 44 k-points): 5 s on 4 vCPUs (Intel Xeon)"}, {"method": "r²SCAN+D4", "program": "our DFT code", "values": {"formation energy": -2.964}, "minus_measured": {"formation energy": -0.045}, "volume_above_measured_percent": -0.2, "vCPU_hours": 0.014, "longest_run": "Our DFT code, r²SCAN+D4 single point (5 atoms, 128 k-points, spin-polarised): 4 s on 4 vCPUs (AMD EPYC)"}, {"method": "r²SCAN+rVV10", "program": "our DFT code", "values": {"formation energy": -2.984, "cohesive energy": 6.55}, "minus_measured": {"formation energy": -0.065, "cohesive energy": 0.27}, "volume_above_measured_percent": -0.5, "vCPU_hours": 0.036, "longest_run": "Our DFT code, r²SCAN+rVV10 single point with band energies (5 atoms, 128 k-points, bands at 44 k-points): 8 s on 4 vCPUs (Intel Xeon)"}, {"method": "SCAN", "program": "VASP 6.6.1", "values": {"formation energy": -2.915}, "minus_measured": {"formation energy": 0.004}, "volume_above_measured_percent": -0.8}, {"method": "r²SCAN+rVV10, corrected for spin–orbit coupling", "program": "our DFT code", "structure_from": "r²SCAN+rVV10", "spin_orbit_shift_from": {"formation energy": "r²SCAN+rVV10+SOC in our DFT code"}, "values": {"formation energy": -2.98}, "minus_measured": {"formation energy": -0.061}, "vCPU_hours": 0.078, "longest_run": "Our DFT code, r²SCAN+rVV10+SOC single point with band energies (5 atoms, 5×5×5 k-mesh, with a search for the band edges over many further k-points): 15 s on 16 vCPUs (AMD EPYC)"}, {"method": "r²SCAN, corrected for spin–orbit coupling", "program": "our DFT code", "structure_from": "r²SCAN", "spin_orbit_shift_from": {"formation energy": "r²SCAN+SOC in our DFT code"}, "values": {"formation energy": -2.924}, "minus_measured": {"formation energy": -0.005}, "vCPU_hours": 0.028, "longest_run": "Our DFT code, r²SCAN+SOC single point with band energies (5 atoms, 5×5×5 k-mesh, with a search for the band edges over many further k-points): 13 s on 4 vCPUs (Intel Xeon)"}], "hybrid functionals": [{"method": "B3LYP", "program": "our DFT code", "values": {"formation energy": -2.917}, "minus_measured": {"formation energy": 0.002}, "volume_above_measured_percent": 2.2, "vCPU_hours": 0.37, "longest_run": "Our DFT code, B3LYP relaxation (5 atoms, 5×5×5 k-mesh, 4 steps): 76 s on 16 vCPUs (Intel Xeon)"}, {"method": "HSE06", "program": "our DFT code", "values": {"formation energy": -2.739}, "minus_measured": {"formation energy": 0.18}, "volume_above_measured_percent": -0.1, "vCPU_hours": 0.35, "longest_run": "Our DFT code, HSE06 relaxation (5 atoms, 5×5×5 k-mesh, 4 steps): 58 s on 16 vCPUs (Intel Xeon)"}, {"method": "HSE06", "program": "VASP 6.6.1", "values": {"formation energy": -2.736}, "minus_measured": {"formation energy": 0.183}, "volume_above_measured_percent": -0.4}, {"method": "HSE06+D3", "program": "our DFT code", "values": {"formation energy": -2.81}, "minus_measured": {"formation energy": 0.109}, "volume_above_measured_percent": -2.1, "vCPU_hours": 0.42, "longest_run": "Our DFT code, HSE06+D3 relaxation (5 atoms, 5×5×5 k-mesh, 4 steps): 75 s on 16 vCPUs (AMD EPYC)"}, {"method": "HSEsol", "program": "our DFT code", "values": {"formation energy": -2.823}, "minus_measured": {"formation energy": 0.096}, "volume_above_measured_percent": -2.0, "vCPU_hours": 0.17, "longest_run": "Our DFT code, HSEsol relaxation (5 atoms, 5×5×5 k-mesh, 4 steps): 29 s on 16 vCPUs (Intel Xeon)"}, {"method": "PBE0", "program": "our DFT code", "values": {"formation energy": -2.761}, "minus_measured": {"formation energy": 0.158}, "volume_above_measured_percent": -0.2, "vCPU_hours": 0.23, "longest_run": "Our DFT code, PBE0 relaxation (5 atoms, 5×5×5 k-mesh, 4 steps): 39 s on 16 vCPUs (Intel Xeon)"}, {"method": "r²SCAN0", "program": "our DFT code", "values": {"formation energy": -2.945}, "minus_measured": {"formation energy": -0.026}, "volume_above_measured_percent": -1.5, "vCPU_hours": 0.13, "longest_run": "Our DFT code, r²SCAN0 relaxation (5 atoms, 5×5×5 k-mesh, 4 steps): 13 s on 16 vCPUs (AMD EPYC)"}, {"method": "r²SCANh", "program": "our DFT code", "values": {"formation energy": -2.934}, "minus_measured": {"formation energy": -0.015}, "volume_above_measured_percent": -0.5, "vCPU_hours": 0.09, "longest_run": "Our DFT code, r²SCANh relaxation (5 atoms, 5×5×5 k-mesh, 4 steps): 11 s on 16 vCPUs (AMD EPYC)"}, {"method": "HSE06, corrected for spin–orbit coupling", "program": "our DFT code", "structure_from": "HSE06", "spin_orbit_shift_from": {"formation energy": "r²SCAN+SOC in our DFT code"}, "values": {"formation energy": -2.736}, "minus_measured": {"formation energy": 0.183}, "vCPU_hours": 0.11, "longest_run": "Our DFT code, HSE06+SOC single point (5 atoms, 54 k-points): 21 s on 16 vCPUs (Intel Xeon)"}]}, "without_a_value": [{"methods": ["AM05 in VASP"], "why": "It ran, and gave no value of this that we count. Its report says: Elemental O couldn't be calculated in AM05, so there is no formation energy."}, {"methods": ["r²SCAN-L in VASP"], "why": "Our set-up doesn't run it."}, {"methods": ["OFR2 in VASP"], "why": "Our set-up doesn't run it."}]}